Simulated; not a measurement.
{"formula": "FePt", "space_group": "P4/mmm", "property": "formation and cohesive energy", "units": {"formation energy": "eV per atom", "cohesive energy": "eV per atom"}, "notes": ["A measured enthalpy of formation is usually for about 298 K, and from the elements in their standard states. It includes zero-point motion and the heat that the compound and its elements take up from 0 K, which a calculated formation energy leaves out.", "The measured volume is a single paper's, mostly at room temperature, and other papers' can differ from it by 1 or 2%.", "The starting structure is a measured one from the Crystallography Open Database, with 2 atoms in the primitive cell.", "Each ground state has the lowest of a few collinear magnetic orders, which needn't be the real crystal's.", "A method without structure_from relaxed the crystal itself. Its time sums all of its runs on this crystal, with any search of magnetic orders. A method with structure_from starts from that ground state, whose runs its time leaves out, and so does one with relaxed_again_from, which then relaxes the crystal by its own method. Runs on elements and free atoms, which many crystals share, are mostly left out too. Machines differ, so like runs' times can differ severalfold. K-points are counted before symmetry."], "measured": [{"quantity": "enthalpy of formation", "value": -0.238, "conditions": "give or take 0.02, taken here to be of the form with space group P4/mmm", "source": "quoted by Pavlů, thesis, 2015"}, {"quantity": "cohesive energy", "value": 5.32, "conditions": "as an enthalpy, which we made from the first enthalpy of formation above and the elements' measured enthalpies of atomisation at 298 K", "source": "for the elements, McBride et al., NASA Glenn Coefficients for Calculating Thermodynamic Properties of Individual Species, 2002; Li, A Compendium of Geochemistry, 2000, Table I-2, mostly from the NBS tables of 1982", "remark": "Vibrations, and the free atoms' spin–orbit coupling, usually put such a value below the cohesive energy that is calculated without them, most of all with light or with heavy elements."}], "calculated": {"learned potentials": [{"method": "MACE-MPA-0 (a learned potential that was trained on PBE), at its own relaxed structure and not DFT's", "program": "UPET 0.3.1; MACE 0.3.16; ASE 3.30", "values": {"formation energy": -0.235}, "minus_measured": {"formation energy": 0.003}, "vCPU_hours": 0.32, "longest_run": "The learned potentials MACE-MPA-0, PET-MAD, PET-OMat and PET-OMATPES, relaxation in each (8 atoms): 29 s on 4 vCPUs (AMD EPYC)", "time_is_shared_with": ["PET-OMATPES", "PET-OMat"]}, {"method": "PET-OMat (a learned potential that was trained on PBE), at its own relaxed structure and not DFT's", "program": "UPET 0.3.1; MACE 0.3.16; ASE 3.30", "values": {"formation energy": -0.237}, "minus_measured": {"formation energy": 0.001}, "vCPU_hours": 0.32, "longest_run": "The learned potentials MACE-MPA-0, PET-MAD, PET-OMat and PET-OMATPES, relaxation in each (8 atoms): 29 s on 4 vCPUs (AMD EPYC)", "time_is_shared_with": ["PET-OMATPES", "MACE-MPA-0"]}, {"method": "PET-OMATPES (a learned potential that was trained on r²SCAN), at its own relaxed structure and not DFT's", "program": "UPET 0.3.1; MACE 0.3.16; ASE 3.30", "notes": ["In our tests against r²SCAN, PET-OMATPES's formation energies were typically 0.1 eV too high for each Fe (with a scatter of 0.15)."], "values": {"formation energy": -0.347}, "minus_measured": {"formation energy": -0.109}, "vCPU_hours": 0.32, "longest_run": "The learned potentials MACE-MPA-0, PET-MAD, PET-OMat and PET-OMATPES, relaxation in each (8 atoms): 29 s on 4 vCPUs (AMD EPYC)", "time_is_shared_with": ["PET-OMat", "MACE-MPA-0"]}], "the local density approximation": [{"method": "LDA", "program": "our DFT code", "notes": ["Its PAW files were made for PBE, and in tests two programs' LDA formation energies typically differed by 0.01 eV per atom, and by 0.02 in oxides."], "values": {"formation energy": -0.093}, "minus_measured": {"formation energy": 0.145}, "volume_above_measured_percent": -5.8, "magnetic_order": "antiferromagnetic", "vCPU_hours": 0.5, "longest_run": "Our DFT code, LDA relaxation (2 atoms, 7,776 k-points, spin-polarised, 5 steps): 69 s on 4 vCPUs (Intel Xeon)"}], "GGAs": [{"method": "AM05", "program": "VASP 6.6.1", "values": {"formation energy": -0.185}, "minus_measured": {"formation energy": 0.053}, "volume_above_measured_percent": -3.2, "magnetic_order": "antiferromagnetic", "notes_on_the_results": {"notes": ["Its formation energy is from hcp Fe (space group P6_3/mmc, antiferromagnetic in AM05, unlike the real metal; AM05 puts this form 46 meV per atom lower than bcc Fe) and fcc Pt (space group Fm-3m)."]}}, {"method": "BLYP", "program": "our DFT code", "values": {"formation energy": -0.24}, "minus_measured": {"formation energy": -0.002}, "volume_above_measured_percent": 7.9, "magnetic_order": "ferromagnetic", "vCPU_hours": 0.9, "longest_run": "Our DFT code, BLYP relaxation (2 atoms, 6,936 k-points, spin-polarised, 5 steps): 2.5 min on 4 vCPUs (Intel Xeon)"}, {"method": "PBE", "program": "VASP 6.6.1", "values": {"formation energy": -0.23}, "minus_measured": {"formation energy": 0.008}, "volume_above_measured_percent": 2.2, "magnetic_order": "ferromagnetic, undecided"}, {"method": "PBE", "program": "our DFT code", "values": {"formation energy": -0.231}, "minus_measured": {"formation energy": 0.007}, "volume_above_measured_percent": 2.3, "magnetic_order": "ferromagnetic, undecided", "vCPU_hours": 0.96, "longest_run": "Our DFT code, PBE relaxation (4 atoms, 3,888 k-points, spin-polarised, 5 steps): 93 s on 16 vCPUs (Intel Xeon)"}, {"method": "PBEsol", "program": "our DFT code", "values": {"formation energy": -0.19}, "minus_measured": {"formation energy": 0.048}, "volume_above_measured_percent": -2.7, "magnetic_order": "antiferromagnetic", "vCPU_hours": 0.64, "longest_run": "Our DFT code, PBEsol relaxation (2 atoms, 3,042 k-points, spin-polarised, 5 steps): 71 s on 4 vCPUs (Intel Xeon)", "notes_on_the_results": {"notes": ["Its formation energy is from hcp Fe (space group P6_3/mmc, antiferromagnetic in PBEsol, unlike the real metal; PBEsol puts this form 37 meV per atom lower than bcc Fe) and fcc Pt (space group Fm-3m)."]}}, {"method": "PBEsol", "program": "VASP 6.6.1", "values": {"formation energy": -0.189}, "minus_measured": {"formation energy": 0.049}, "volume_above_measured_percent": -2.6, "magnetic_order": "antiferromagnetic", "notes_on_the_results": {"notes": ["Its formation energy is from hcp Fe (space group P6_3/mmc, antiferromagnetic in PBEsol, unlike the real metal; PBEsol puts this form 36 meV per atom lower than bcc Fe) and fcc Pt (space group Fm-3m)."]}}, {"method": "revPBE", "program": "our DFT code", "values": {"formation energy": -0.254}, "minus_measured": {"formation energy": -0.016}, "volume_above_measured_percent": 4.2, "magnetic_order": "ferromagnetic", "vCPU_hours": 0.53, "longest_run": "Our DFT code, revPBE relaxation (2 atoms, 6,936 k-points, spin-polarised, 4 steps): 67 s on 4 vCPUs (Intel Xeon)"}, {"method": "RPBE", "program": "our DFT code", "values": {"formation energy": -0.263}, "minus_measured": {"formation energy": -0.025}, "volume_above_measured_percent": 4.9, "magnetic_order": "ferromagnetic", "vCPU_hours": 0.7, "longest_run": "Our DFT code, RPBE relaxation (8 atoms, 392 k-points, spin-polarised, 5 steps): 2.7 min on 4 vCPUs (Intel Xeon)"}], "GGAs with dispersion forces": [{"method": "BEEF-vdW", "program": "VASP 6.6.1", "values": {"formation energy": -0.245}, "minus_measured": {"formation energy": -0.007}, "volume_above_measured_percent": 4.5, "magnetic_order": "ferromagnetic", "notes_on_the_results": {"notes": ["Its formation energy is from ferromagnetic bcc Fe (space group Im-3m) and fcc Pt (space group Fm-3m, ferromagnetic in BEEF-vdW, unlike the real metal)."]}}, {"method": "optB88-vdW", "program": "VASP 6.6.1", "values": {"formation energy": -0.219}, "minus_measured": {"formation energy": 0.019}, "volume_above_measured_percent": 2.2, "magnetic_order": "ferromagnetic, undecided"}, {"method": "PBE+D3", "program": "our DFT code", "values": {"formation energy": -0.206}, "minus_measured": {"formation energy": 0.032}, "volume_above_measured_percent": -1.3, "magnetic_order": "antiferromagnetic", "vCPU_hours": 0.82, "longest_run": "Our DFT code, PBE+D3 relaxation (2 atoms, 7,776 k-points, spin-polarised, 5 steps): 2.0 min on 4 vCPUs (Intel Xeon)"}, {"method": "rev-vdW-DF2", "program": "VASP 6.6.1", "values": {"formation energy": -0.214}, "minus_measured": {"formation energy": 0.024}, "volume_above_measured_percent": -0.1, "magnetic_order": "antiferromagnetic, undecided"}, {"method": "revPBE+D3", "program": "our DFT code", "values": {"formation energy": -0.204}, "minus_measured": {"formation energy": 0.034}, "volume_above_measured_percent": -2.4, "magnetic_order": "antiferromagnetic, undecided", "vCPU_hours": 0.81, "longest_run": "Our DFT code, revPBE+D3 relaxation (2 atoms, 7,776 k-points, spin-polarised, 5 steps): 2.0 min on 4 vCPUs (Intel Xeon)"}, {"method": "rVV10", "program": "VASP 6.6.1", "values": {"formation energy": -0.179}, "minus_measured": {"formation energy": 0.059}, "volume_above_measured_percent": 4.7, "magnetic_order": "ferromagnetic"}, {"method": "vdW-DF-cx", "program": "VASP 6.6.1", "values": {"formation energy": -0.216}, "minus_measured": {"formation energy": 0.022}, "volume_above_measured_percent": -1.7, "magnetic_order": "antiferromagnetic"}, {"method": "vdW-DF2", "program": "VASP 6.6.1", "values": {"formation energy": -0.203}, "minus_measured": {"formation energy": 0.035}, "volume_above_measured_percent": 11.7, "magnetic_order": "ferromagnetic"}, {"method": "vdW-DF3-opt2", "program": "VASP 6.6.1", "values": {"formation energy": -0.21}, "minus_measured": {"formation energy": 0.028}, "volume_above_measured_percent": -0.5, "magnetic_order": "antiferromagnetic, undecided"}, {"method": "BEEF-vdW, with its ensemble's spread", "program": "VASP 6.6.1", "relaxed_again_from": "r²SCAN", "magnetic_order_of_its_ground_state": "ferromagnetic", "uncertainty_of_the_calculation": {"formation energy": 0.11}, "values": {"formation energy": -0.245}, "minus_measured": {"formation energy": -0.007}}], "meta-GGAs": [{"method": "LAK", "program": "VASP 6.6.1", "values": {"formation energy": -0.38}, "minus_measured": {"formation energy": -0.142}, "volume_above_measured_percent": 6.3, "magnetic_order": "ferromagnetic", "notes_on_the_results": {"notes": ["Its formation energy is from ferromagnetic bcc Fe (space group Im-3m) and fcc Pt (space group Fm-3m, ferromagnetic in LAK, unlike the real metal)."]}}, {"method": "MS2", "program": "VASP 6.6.1", "notes": ["In our tests on magnetic metals, MS2's runs in VASP on one structure settled in states up to 0.17 eV per atom apart."], "values": {"formation energy": -0.273}, "minus_measured": {"formation energy": -0.035}, "volume_above_measured_percent": -1.4, "magnetic_order": "antiferromagnetic"}, {"method": "revTPSS", "program": "VASP 6.6.1", "notes": ["In our tests this functional took one or more elements, which it isn't run on, to energies that seem too low by over 0.1 eV per atom. A compound could do the same."], "values": {"formation energy": -0.218}, "minus_measured": {"formation energy": 0.02}, "volume_above_measured_percent": -1.7, "magnetic_order": "ferromagnetic, undecided"}, {"method": "r²SCAN", "program": "our DFT code", "values": {"formation energy": -0.341, "cohesive energy": 5.51}, "minus_measured": {"formation energy": -0.103, "cohesive energy": 0.19}, "volume_above_measured_percent": 1.5, "magnetic_order": "ferromagnetic", "vCPU_hours": 1.2, "H100_GPU_hours": 0.00093, "longest_run": "Our DFT code, r²SCAN relaxation (4 atoms, 640 k-points, spin-polarised, 8 steps): 2.2 min on 4 vCPUs (Intel Xeon)"}, {"method": "r²SCAN", "program": "VASP 6.6.1", "values": {"formation energy": -0.341, "cohesive energy": 5.5}, "minus_measured": {"formation energy": -0.103, "cohesive energy": 0.18}, "volume_above_measured_percent": 1.5, "magnetic_order": "ferromagnetic"}, {"method": "r²SCAN", "program": "ABINIT 10.8.3", "values": {"formation energy": -0.338}, "minus_measured": {"formation energy": -0.1}, "volume_above_measured_percent": 1.9, "magnetic_order": "ferromagnetic"}, {"method": "r²SCAN+D3", "program": "our DFT code", "values": {"formation energy": -0.33}, "minus_measured": {"formation energy": -0.092}, "volume_above_measured_percent": 0.1, "magnetic_order": "ferromagnetic", "vCPU_hours": 1.1, "longest_run": "Our DFT code, r²SCAN+D3 relaxation (4 atoms, 686 k-points, spin-polarised, 6 steps): 1.8 min on 4 vCPUs (Intel Xeon)"}, {"method": "r²SCAN+D4", "program": "our DFT code", "values": {"formation energy": -0.334}, "minus_measured": {"formation energy": -0.096}, "volume_above_measured_percent": 0.7, "magnetic_order": "ferromagnetic", "vCPU_hours": 0.92, "longest_run": "Our DFT code, r²SCAN+D4 relaxation (4 atoms, 686 k-points, spin-polarised, 6 steps): 1.9 min on 4 vCPUs (Intel Xeon)"}, {"method": "r²SCAN+rVV10", "program": "our DFT code", "values": {"formation energy": -0.333, "cohesive energy": 5.86}, "minus_measured": {"formation energy": -0.095, "cohesive energy": 0.54}, "volume_above_measured_percent": 0.3, "magnetic_order": "ferromagnetic", "vCPU_hours": 1.2, "longest_run": "Our DFT code, r²SCAN+rVV10 relaxation (4 atoms, 686 k-points, spin-polarised, 6 steps): 74 s on 4 vCPUs (Intel Xeon)"}, {"method": "r²SCAN+rVV10, corrected for spin–orbit coupling", "program": "our DFT code", "structure_from": "r²SCAN+rVV10", "spin_orbit_shift_from": {"formation energy": "r²SCAN+rVV10+SOC in our DFT code", "cohesive energy": "r²SCAN+rVV10+SOC in our DFT code"}, "values": {"formation energy": -0.32, "cohesive energy": 5.55}, "minus_measured": {"formation energy": -0.082, "cohesive energy": 0.23}, "vCPU_hours": 0.14, "longest_run": "Our DFT code, r²SCAN+rVV10+SOC single point with density of states (2 atoms, 5,324 k-points): 31 s on 16 vCPUs (Intel Xeon)"}, {"method": "r²SCAN, corrected for spin–orbit coupling", "program": "our DFT code", "structure_from": "r²SCAN", "spin_orbit_shift_from": {"formation energy": "r²SCAN+SOC in our DFT code", "cohesive energy": "r²SCAN+SOC in our DFT code"}, "values": {"formation energy": -0.327, "cohesive energy": 5.2}, "minus_measured": {"formation energy": -0.089, "cohesive energy": -0.12}, "vCPU_hours": 0.11, "longest_run": "Our DFT code, r²SCAN+SOC single point with density of states (2 atoms, 5,324 k-points): 25 s on 16 vCPUs (Intel Xeon)"}], "hybrid functionals": [{"method": "B3LYP", "program": "our DFT code", "values": {"formation energy": -0.461}, "minus_measured": {"formation energy": -0.223}, "volume_above_measured_percent": 7.5, "magnetic_order": "ferromagnetic, undecided", "vCPU_hours": 19, "H100_GPU_hours": 0.00093, "longest_run": "Our DFT code, B3LYP relaxation (4 atoms, 972 k-points, spin-polarised, 5 steps): 24 min on 16 vCPUs (Intel Xeon)", "notes_on_the_results": {"notes": ["Its formation energy is from ferromagnetic bcc Fe (space group Im-3m) and fcc Pt (space group Fm-3m, ferromagnetic in the lowest state that our search found in B3LYP, unlike the real metal)."]}}, {"method": "HSE06", "program": "our DFT code", "values": {"formation energy": -0.513}, "minus_measured": {"formation energy": -0.275}, "volume_above_measured_percent": 4.0, "magnetic_order": "antiferromagnetic, undecided", "vCPU_hours": 12, "H100_GPU_hours": 0.00093, "longest_run": "Our DFT code, HSE06 relaxation (4 atoms, 972 k-points, spin-polarised, 5 steps): 19 min on 16 vCPUs (Intel Xeon)", "notes_on_the_results": {"notes": ["Its formation energy is from ferromagnetic bcc Fe (space group Im-3m) and fcc Pt (space group Fm-3m, ferromagnetic in the lowest state that our search found in HSE06, unlike the real metal; the moments lower it by about 40 meV per atom)."]}}, {"method": "HSE06+D3", "program": "our DFT code", "values": {"formation energy": -0.469}, "minus_measured": {"formation energy": -0.231}, "volume_above_measured_percent": -0.6, "magnetic_order": "ferromagnetic, undecided", "vCPU_hours": 15, "longest_run": "Our DFT code, HSE06+D3 relaxation (2 atoms, 1,944 k-points, spin-polarised, 4 steps): 18 min on 16 vCPUs (AMD EPYC)", "notes_on_the_results": {"notes": ["Its formation energy is from ferromagnetic bcc Fe (space group Im-3m) and fcc Pt (space group Fm-3m, ferromagnetic in the lowest state that our search found in HSE06+D3, unlike the real metal; the moments lower it by about 40 meV per atom)."]}}, {"method": "HSEsol", "program": "our DFT code", "values": {"formation energy": -0.482}, "minus_measured": {"formation energy": -0.244}, "volume_above_measured_percent": 0.3, "magnetic_order": "ferromagnetic, undecided", "vCPU_hours": 9.0, "H100_GPU_hours": 0.00093, "longest_run": "Our DFT code, HSEsol relaxation (4 atoms, 972 k-points, spin-polarised, 5 steps): 12 min on 16 vCPUs (Intel Xeon)", "notes_on_the_results": {"notes": ["Its formation energy is from ferromagnetic bcc Fe (space group Im-3m) and fcc Pt (space group Fm-3m, ferromagnetic in the lowest state that our search found in HSEsol, unlike the real metal)."]}}, {"method": "PBE0", "program": "our DFT code", "values": {"formation energy": -0.514}, "minus_measured": {"formation energy": -0.276}, "volume_above_measured_percent": 4.1, "magnetic_order": "antiferromagnetic, undecided", "vCPU_hours": 16, "H100_GPU_hours": 0.00093, "longest_run": "Our DFT code, PBE0 relaxation (4 atoms, 972 k-points, spin-polarised, 5 steps): 14 min on 16 vCPUs (AMD EPYC)", "notes_on_the_results": {"notes": ["Its formation energy is from ferromagnetic bcc Fe (space group Im-3m) and fcc Pt (space group Fm-3m, ferromagnetic in the lowest state that our search found in PBE0, unlike the real metal)."]}}, {"method": "r²SCANh", "program": "our DFT code", "values": {"formation energy": -0.433}, "minus_measured": {"formation energy": -0.195}, "volume_above_measured_percent": 1.8, "magnetic_order": "ferromagnetic, undecided", "vCPU_hours": 14, "H100_GPU_hours": 0.00093, "longest_run": "Our DFT code, r²SCANh relaxation (2 atoms, 1,944 k-points, spin-polarised, 4 steps): 22 min on 16 vCPUs (Intel Xeon)", "notes_on_the_results": {"notes": ["Its formation energy is from ferromagnetic bcc Fe (space group Im-3m) and fcc Pt (space group Fm-3m, ferromagnetic in the lowest state that our search found in r²SCANh, unlike the real metal)."]}}, {"method": "HSE06, corrected for spin–orbit coupling", "program": "our DFT code", "structure_from": "HSE06", "spin_orbit_shift_from": {"formation energy": "r²SCAN+SOC in our DFT code"}, "values": {"formation energy": -0.498}, "minus_measured": {"formation energy": -0.26}, "vCPU_hours": 0.44, "longest_run": "Our DFT code, r²SCAN+SOC single point with density of states (4 atoms, 3,200 k-points): 1.7 min on 16 vCPUs (Intel Xeon)", "notes_on_the_results": {"notes": ["Its formation energy is from ferromagnetic bcc Fe (space group Im-3m) and fcc Pt (space group Fm-3m, ferromagnetic in the lowest state that our search found in HSE06, unlike the real metal; the moments lower it by about 40 meV per atom)."]}}], "the RPA": [{"method": "RPA", "program": "VASP 6.6.1", "structure_from": "r²SCAN", "magnetic_order_of_its_ground_state": "ferromagnetic", "uncertainty_of_the_calculation": {"formation energy": 0.05, "cohesive energy": 0.33}, "notes": ["In our two tests on magnetic alloys the RPA was no surer than r²SCAN: both came within 0.02 eV per atom of CoPt's measured formation enthalpy, and bound FePt about 0.1 too strongly.", "The RPA's orbitals, r²SCAN's and not PBEsol's, were chosen here partly because they matched measured energies and volumes slightly better, in tests that may have included this crystal."], "values": {"formation energy": -0.36, "cohesive energy": 5.26}, "minus_measured": {"formation energy": -0.12, "cohesive energy": -0.06}}]}, "without_a_value": [{"methods": ["optB86b-vdW in VASP"], "why": "It ran, and gave no value of this that we count. Its report says: Elemental Fe couldn't be calculated in optB86b-vdW, so there is no formation energy."}, {"methods": ["PBE+U in our DFT code"], "why": "Our set-up doesn't run it: PBE+U's Hubbard U and elements' energies were fitted to oxides, and don't hold in an alloy."}, {"methods": ["SCAN in VASP"], "why": "Our set-up doesn't run it."}, {"methods": ["r²SCAN-L in VASP"], "why": "It gave no result. The electrons settled in another state when the bands were calculated."}, {"methods": ["AFQMC on cohesion, on r²SCAN in our DFT code"], "why": "Our set-up doesn't run it: As it's set up here, AFQMC walks closed shells at one k-point, so it takes only an insulator without moments, and this crystal isn't one."}, {"methods": ["diffusion Monte Carlo on cohesion, on r²SCAN in our DFT code"], "why": "Our set-up doesn't run it: As it's set up here, diffusion Monte Carlo takes only an insulator without moments, and this crystal isn't one."}]}